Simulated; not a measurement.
{"formula": "MnO", "space_group": "Fm-3m", "property": "formation and cohesive energy", "units": {"formation energy": "eV per atom", "cohesive energy": "eV per atom"}, "notes": ["A measured enthalpy of formation is usually for about 298 K, and from the elements in their standard states. It includes zero-point motion and the heat that the compound and its elements take up from 0 K, which a calculated formation energy leaves out.", "The measured volume is a single paper's, mostly at room temperature, and other papers' can differ from it by 1 or 2%.", "The starting structure is a measured one from the Crystallography Open Database, with 2 atoms in the primitive cell.", "The ground states with a U are in r²SCAN+U (U = 1.7 eV on Mn) and PBE+U (U = 3.9 eV on Mn).", "Each ground state has the lowest of a few collinear magnetic orders, which needn't be the real crystal's.", "A method without structure_from relaxed the crystal itself. Its time sums all of its runs on this crystal, with any search of magnetic orders. A method with structure_from starts from that ground state, whose runs its time leaves out, and so does one with relaxed_again_from, which then relaxes the crystal by its own method. Runs on elements and free atoms, which many crystals share, are mostly left out too. Machines differ, so like runs' times can differ severalfold. K-points are counted before symmetry."], "caution": "Some of these results are doubtful; see the notes after them.", "measured": [{"quantity": "enthalpy of formation", "value": -1.994, "conditions": "at room temperature, taken here to be of the form with space group Fm-3m", "source": "quoted by Friedrich et al., arXiv:1811.08952, 2018"}, {"quantity": "cohesive energy", "value": 4.75, "conditions": "as an enthalpy, which we made from the first enthalpy of formation above and the elements' measured enthalpies of atomisation at 298 K", "source": "for the elements, McBride et al., NASA Glenn Coefficients for Calculating Thermodynamic Properties of Individual Species, 2002; Cox et al., CODATA Key Values for Thermodynamics, 1989", "remark": "Vibrations, and the free atoms' spin–orbit coupling, usually put such a value below the cohesive energy that is calculated without them, most of all with light or with heavy elements."}], "calculated": {"learned potentials": [{"method": "PET-OMATPES (a learned potential that was trained on r²SCAN), at its own relaxed structure and not DFT's", "program": "UPET 0.3.1; MACE 0.3.16; ASE 3.30", "values": {"formation energy": -1.902}, "minus_measured": {"formation energy": 0.092}, "vCPU_hours": 1.0, "longest_run": "The learned potentials MACE-MPA-0, PET-MAD, PET-OMat and PET-OMATPES, relaxation in each (42 atoms): 3.2 min on 4 vCPUs (AMD EPYC)"}], "the local density approximation": [{"method": "LDA", "program": "our DFT code", "notes": ["Its PAW files were made for PBE, and in tests two programs' LDA formation energies typically differed by 0.01 eV per atom, and by 0.02 in oxides."], "values": {"formation energy": -1.19}, "minus_measured": {"formation energy": 0.804}, "volume_above_measured_percent": -9.9, "magnetic_order": "antiferromagnetic", "vCPU_hours": 0.24, "longest_run": "Our DFT code, LDA relaxation (8 atoms, 486 k-points, spin-polarised, 11 steps): 67 s on 4 vCPUs (Intel Xeon)"}], "GGAs": [{"method": "BLYP", "program": "our DFT code", "values": {"formation energy": -1.384}, "minus_measured": {"formation energy": 0.61}, "volume_above_measured_percent": 2.7, "magnetic_order": "antiferromagnetic", "vCPU_hours": 0.13, "longest_run": "Our DFT code, BLYP relaxation (4 atoms, 500 k-points, spin-polarised, 5 steps): 39 s on 4 vCPUs (Intel Xeon)"}, {"method": "PBE", "program": "VASP 6.6.1", "values": {"formation energy": -1.255}, "minus_measured": {"formation energy": 0.739}, "volume_above_measured_percent": -0.7, "magnetic_order": "antiferromagnetic"}, {"method": "PBE", "program": "our DFT code", "values": {"formation energy": -1.253}, "minus_measured": {"formation energy": 0.741}, "volume_above_measured_percent": -0.9, "magnetic_order": "antiferromagnetic", "vCPU_hours": 0.096, "longest_run": "Our DFT code, PBE relaxation (2 atoms, 16×16×16 k-mesh, spin-polarised, 5 steps): 24 s on 4 vCPUs (Intel Xeon)"}, {"method": "PBEsol", "program": "our DFT code", "values": {"formation energy": -1.19}, "minus_measured": {"formation energy": 0.804}, "volume_above_measured_percent": -5.5, "magnetic_order": "antiferromagnetic", "vCPU_hours": 0.14, "longest_run": "Our DFT code, PBEsol relaxation (2 atoms, 22×22×22 k-mesh, spin-polarised, 5 steps): 39 s on 4 vCPUs (Intel Xeon)"}, {"method": "PBEsol", "program": "VASP 6.6.1", "values": {"formation energy": -1.195}, "minus_measured": {"formation energy": 0.799}, "volume_above_measured_percent": -5.4, "magnetic_order": "antiferromagnetic"}, {"method": "revPBE", "program": "our DFT code", "values": {"formation energy": -1.224}, "minus_measured": {"formation energy": 0.77}, "volume_above_measured_percent": 2.0, "magnetic_order": "antiferromagnetic", "vCPU_hours": 0.072, "longest_run": "Our DFT code, revPBE relaxation (4 atoms, 500 k-points, spin-polarised, 5 steps): 11 s on 4 vCPUs (Intel Xeon)"}, {"method": "RPBE", "program": "our DFT code", "values": {"formation energy": -1.246}, "minus_measured": {"formation energy": 0.748}, "volume_above_measured_percent": 2.9, "magnetic_order": "antiferromagnetic", "vCPU_hours": 0.1, "longest_run": "Our DFT code, RPBE relaxation (4 atoms, 500 k-points, spin-polarised, 5 steps): 20 s on 4 vCPUs (Intel Xeon)"}], "GGAs with dispersion forces": [{"method": "BEEF-vdW", "program": "VASP 6.6.1", "values": {"formation energy": -1.476}, "minus_measured": {"formation energy": 0.518}, "volume_above_measured_percent": 2.6, "magnetic_order": "antiferromagnetic"}, {"method": "optB86b-vdW", "program": "VASP 6.6.1", "values": {"formation energy": -1.414}, "minus_measured": {"formation energy": 0.58}, "volume_above_measured_percent": -3.2, "magnetic_order": "antiferromagnetic"}, {"method": "optB88-vdW", "program": "VASP 6.6.1", "values": {"formation energy": -1.501}, "minus_measured": {"formation energy": 0.493}, "volume_above_measured_percent": -2.1, "magnetic_order": "antiferromagnetic"}, {"method": "PBE+D3", "program": "our DFT code", "caution": "Some of these results are doubtful; see the notes after them.", "values": {"formation energy": -1.402}, "minus_measured": {"formation energy": 0.592}, "volume_above_measured_percent": 0.7, "magnetic_order": "antiferromagnetic", "vCPU_hours": 0.24, "longest_run": "Our DFT code, PBE+D3 relaxation (2 atoms, 16×16×16 k-mesh, spin-polarised, 24 steps): 1.8 min on 4 vCPUs (Intel Xeon)"}, {"method": "rev-vdW-DF2", "program": "VASP 6.6.1", "values": {"formation energy": -1.388}, "minus_measured": {"formation energy": 0.606}, "volume_above_measured_percent": -3.2, "magnetic_order": "antiferromagnetic"}, {"method": "revPBE+D3", "program": "our DFT code", "caution": "Some of these results are doubtful; see the notes after them.", "values": {"formation energy": -1.487}, "minus_measured": {"formation energy": 0.507}, "volume_above_measured_percent": 0.7, "magnetic_order": "antiferromagnetic", "vCPU_hours": 0.15, "longest_run": "Our DFT code, revPBE+D3 relaxation (2 atoms, 21×21×21 k-mesh, spin-polarised, 2 steps): 29 s on 4 vCPUs (Intel Xeon)"}, {"method": "rVV10", "program": "VASP 6.6.1", "values": {"formation energy": -1.389}, "minus_measured": {"formation energy": 0.605}, "volume_above_measured_percent": 0.0, "magnetic_order": "antiferromagnetic"}, {"method": "vdW-DF-cx", "program": "VASP 6.6.1", "values": {"formation energy": -1.353}, "minus_measured": {"formation energy": 0.641}, "volume_above_measured_percent": -4.2, "magnetic_order": "antiferromagnetic", "notes_on_the_results": {"notes": ["Its formation energy is from antiferromagnetic fcc Mn (space group Fm-3m, not its usual form) and O₂ molecules."]}}, {"method": "vdW-DF2", "program": "VASP 6.6.1", "values": {"formation energy": -1.585}, "minus_measured": {"formation energy": 0.409}, "volume_above_measured_percent": 5.1, "magnetic_order": "antiferromagnetic"}, {"method": "vdW-DF3-opt2", "program": "VASP 6.6.1", "values": {"formation energy": -1.4}, "minus_measured": {"formation energy": 0.594}, "volume_above_measured_percent": -3.6, "magnetic_order": "antiferromagnetic", "notes_on_the_results": {"notes": ["Its formation energy is from antiferromagnetic fcc Mn (space group Fm-3m, not its usual form) and O₂ molecules."]}}, {"method": "BEEF-vdW, with its ensemble's spread", "program": "VASP 6.6.1", "relaxed_again_from": "r²SCAN+U", "magnetic_order_of_its_ground_state": "antiferromagnetic", "uncertainty_of_the_calculation": {"formation energy": 0.35}, "values": {"formation energy": -1.476}, "minus_measured": {"formation energy": 0.518}}], "meta-GGAs": [{"method": "LAK", "program": "VASP 6.6.1", "values": {"formation energy": -1.974}, "minus_measured": {"formation energy": 0.02}, "volume_above_measured_percent": 1.1, "magnetic_order": "antiferromagnetic"}, {"method": "MS2", "program": "VASP 6.6.1", "values": {"formation energy": -1.524}, "minus_measured": {"formation energy": 0.47}, "volume_above_measured_percent": -2.5, "magnetic_order": "antiferromagnetic", "notes_on_the_results": {"notes": ["Its formation energy is from antiferromagnetic distorted δ-Mn (space group I4/mmm, not its usual form) and O₂ molecules."]}}, {"method": "revTPSS", "program": "VASP 6.6.1", "notes": ["In our tests this functional took one or more elements, which it isn't run on, to energies that seem too low by over 0.1 eV per atom. A compound could do the same."], "values": {"formation energy": -1.36}, "minus_measured": {"formation energy": 0.634}, "volume_above_measured_percent": -2.9, "magnetic_order": "antiferromagnetic"}, {"method": "r²SCAN", "program": "our DFT code", "notes": ["Its formation energy is from antiferromagnetic δ-Mn (space group Im-3m, lower in r²SCAN than its usual form) and O₂ molecules."], "values": {"formation energy": -1.873, "cohesive energy": 4.91}, "minus_measured": {"formation energy": 0.121, "cohesive energy": 0.16}, "volume_above_measured_percent": -2.2, "magnetic_order": "antiferromagnetic", "vCPU_hours": 0.15, "longest_run": "Our DFT code, r²SCAN relaxation (2 atoms, 16×16×16 k-mesh, spin-polarised, 4 steps): 44 s on 4 vCPUs (Intel Xeon)"}, {"method": "r²SCAN", "program": "VASP 6.6.1", "notes": ["Its formation energy is from antiferromagnetic δ-Mn (space group Im-3m, lower in r²SCAN than its usual form) and O₂ molecules."], "values": {"formation energy": -1.886, "cohesive energy": 4.9}, "minus_measured": {"formation energy": 0.108, "cohesive energy": 0.15}, "volume_above_measured_percent": -2.1, "magnetic_order": "antiferromagnetic"}, {"method": "r²SCAN", "program": "ABINIT 10.8.3", "notes": ["Its formation energy is from antiferromagnetic δ-Mn (space group Im-3m, lower in r²SCAN than its usual form) and O₂ molecules.", "With this program's PAW files, the formation energies of some oxides, nitrides and fluorides lay 0.04 to 0.07 eV per atom from another program's in tests."], "values": {"formation energy": -1.866}, "minus_measured": {"formation energy": 0.128}, "volume_above_measured_percent": -2.0, "magnetic_order": "antiferromagnetic"}, {"method": "r²SCAN+D4", "program": "our DFT code", "values": {"formation energy": -1.945}, "minus_measured": {"formation energy": 0.049}, "volume_above_measured_percent": -2.9, "magnetic_order": "antiferromagnetic", "vCPU_hours": 0.21, "longest_run": "Our DFT code, r²SCAN+D4 single point (8 atoms, 256 k-points, spin-polarised, light settings): 35 s on 4 vCPUs (Intel Xeon)"}, {"method": "r²SCAN+rVV10", "program": "our DFT code", "values": {"formation energy": -1.918, "cohesive energy": 5.07}, "minus_measured": {"formation energy": 0.076, "cohesive energy": 0.32}, "volume_above_measured_percent": -3.1, "magnetic_order": "antiferromagnetic", "vCPU_hours": 0.23, "longest_run": "Our DFT code, r²SCAN+rVV10 relaxation (2 atoms, 16×16×16 k-mesh, spin-polarised, 4 steps): 49 s on 4 vCPUs (Intel Xeon)", "notes_on_the_results": {"notes": ["Its formation energy is from antiferromagnetic δ-Mn (space group Im-3m, lower in r²SCAN+rVV10 than its usual form) and O₂ molecules."]}}, {"method": "SCAN", "program": "VASP 6.6.1", "values": {"formation energy": -1.81}, "minus_measured": {"formation energy": 0.184}, "volume_above_measured_percent": -2.5, "magnetic_order": "antiferromagnetic"}], "functionals with a Hubbard U": [{"method": "PBE+U", "program": "our DFT code", "is_fitted_to_such_measurements": true, "notes": ["The reference energies of O₂, F₂, Cl₂ and each metal with a U, and most values of U, were fitted to measured formation enthalpies, which may have included this crystal's."], "values": {"formation energy": -1.988}, "minus_measured": {"formation energy": 0.006}, "volume_above_measured_percent": 4.4, "magnetic_order": "antiferromagnetic", "vCPU_hours": 0.17, "longest_run": "Our DFT code, PBE+U relaxation (2 atoms, 21×21×21 k-mesh, spin-polarised, 3 steps): 42 s on 4 vCPUs (Intel Xeon)"}, {"method": "r²SCAN+U", "program": "our DFT code", "is_fitted_to_such_measurements": true, "notes": ["The reference energies of O₂, F₂, Cl₂ and each metal with a U, and most values of U, were fitted to measured formation enthalpies, which may have included this crystal's."], "values": {"formation energy": -1.97}, "minus_measured": {"formation energy": 0.024}, "volume_above_measured_percent": -0.3, "magnetic_order": "antiferromagnetic", "vCPU_hours": 0.076, "longest_run": "Our DFT code, r²SCAN+U single point with band energies (4 atoms, 864 k-points, bands at 150 k-points, spin-polarised): 8 s on 4 vCPUs (Intel Xeon)"}], "hybrid functionals": [{"method": "B3LYP", "program": "our DFT code", "values": {"formation energy": -1.991}, "minus_measured": {"formation energy": 0.003}, "volume_above_measured_percent": 1.4, "magnetic_order": "antiferromagnetic", "vCPU_hours": 1.3, "longest_run": "Our DFT code, B3LYP relaxation (2 atoms, 6×6×6 k-mesh, spin-polarised, 4 steps): 1.9 min on 16 vCPUs (Intel Xeon)"}, {"method": "HSE06", "program": "our DFT code", "values": {"formation energy": -1.893}, "minus_measured": {"formation energy": 0.101}, "volume_above_measured_percent": -1.2, "magnetic_order": "antiferromagnetic", "vCPU_hours": 1.1, "longest_run": "Our DFT code, HSE06 relaxation (4 atoms, 108 k-points, spin-polarised, 4 steps): 1.7 min on 16 vCPUs (Intel Xeon)"}, {"method": "HSEsol", "program": "our DFT code", "values": {"formation energy": -1.965}, "minus_measured": {"formation energy": 0.029}, "volume_above_measured_percent": -4.1, "magnetic_order": "antiferromagnetic", "vCPU_hours": 0.91, "longest_run": "Our DFT code, HSEsol single point (4 atoms, 108 k-points, spin-polarised): 51 s on 16 vCPUs (Intel Xeon)"}, {"method": "PBE0", "program": "our DFT code", "values": {"formation energy": -1.912}, "minus_measured": {"formation energy": 0.082}, "volume_above_measured_percent": -1.1, "magnetic_order": "antiferromagnetic", "vCPU_hours": 0.56, "longest_run": "Our DFT code, r²SCAN relaxation (2 atoms, 16×16×16 k-mesh, spin-polarised, 4 steps): 44 s on 4 vCPUs (Intel Xeon)"}, {"method": "r²SCAN0", "program": "our DFT code", "values": {"formation energy": -2.134}, "minus_measured": {"formation energy": -0.14}, "volume_above_measured_percent": -2.2, "magnetic_order": "antiferromagnetic", "vCPU_hours": 0.9, "longest_run": "Our DFT code, r²SCAN0 single point with band energies (4 atoms, 196 k-points, bands at 4 k-points, spin-polarised): 57 s on 16 vCPUs (Intel Xeon)"}, {"method": "r²SCANh", "program": "our DFT code", "values": {"formation energy": -2.009}, "minus_measured": {"formation energy": -0.015}, "volume_above_measured_percent": -2.1, "magnetic_order": "antiferromagnetic", "vCPU_hours": 1.3, "longest_run": "Our DFT code, r²SCANh single point with band energies (4 atoms, 196 k-points, bands at 4 k-points, spin-polarised): 2.7 min on 16 vCPUs (Intel Xeon)"}], "the RPA": [{"method": "RPA", "program": "VASP 6.6.1", "structure_from": "r²SCAN+U", "magnetic_order_of_its_ground_state": "antiferromagnetic", "qualified_as": {"formation energy": "from α-Mn and O₂ molecules"}, "uncertainty_of_the_calculation": {"formation energy": 0.08, "cohesive energy": 0.1}, "notes": ["In our tests on six magnetic compounds with O, S or F and no f element, VASP's RPA missed the measured formation enthalpies by 0.05 eV per atom on average (r²SCAN by 0.08), and bound NiO 0.12 too weakly.", "The RPA's orbitals, r²SCAN's and not PBEsol's, were chosen here partly because they matched measured energies and volumes slightly better, in tests that may have included this crystal."], "values": {"formation energy": -1.98, "cohesive energy": 4.44}, "minus_measured": {"formation energy": 0.01, "cohesive energy": -0.31}}]}, "without_a_value": [{"methods": ["AM05 in VASP"], "why": "It ran, and gave no value of this that we count. Its report says: Elemental O couldn't be calculated in AM05, so there is no formation energy."}, {"methods": ["r²SCAN-L in VASP"], "why": "Our set-up doesn't run it."}, {"methods": ["OFR2 in VASP"], "why": "Our set-up doesn't run it."}, {"methods": ["AFQMC on cohesion"], "why": "Our set-up doesn't run it: As it's set up here, AFQMC walks closed shells at one k-point, so it takes only an insulator without moments, and this crystal isn't one."}, {"methods": ["diffusion Monte Carlo on cohesion"], "why": "Our set-up doesn't run it: As it's set up here, diffusion Monte Carlo takes only an insulator without moments, and this crystal isn't one."}], "notes_on_the_results": {"notes_on_several_methods": [{"methods": ["LDA", "PBE", "PBEsol", "optB86b-vdW", "optB88-vdW", "rev-vdW-DF2", "rVV10", "vdW-DF-cx", "vdW-DF3-opt2", "revTPSS"], "note": "Its relaxed structure has space group R-3m."}, {"methods": ["BLYP", "PBE", "PBEsol", "revPBE", "RPBE", "BEEF-vdW"], "note": "Its formation energy is from α-Mn (space group I-43m, taken as ferrimagnetic, unlike the real metal) and O₂ molecules."}, {"methods": ["optB86b-vdW", "optB88-vdW", "PBE+D3", "rev-vdW-DF2", "revPBE+D3", "rVV10", "vdW-DF2", "revTPSS"], "note": "Its formation energy is from antiferromagnetic γ-Mn (space group I4/mmm, not its usual form) and O₂ molecules."}, {"methods": ["PBE+D3", "revPBE+D3", "r²SCAN+D3", "HSE06+D3"], "note": "D3's coefficients change steeply with this crystal's size, which may have given it a false cell, energy, modulus or magnetic order."}, {"methods": ["LAK", "r²SCAN+D3", "r²SCAN+D4", "SCAN", "B3LYP", "HSE06", "HSEsol", "PBE0", "r²SCAN0", "r²SCANh"], "note": "Its formation energy is from antiferromagnetic δ-Mn (space group Im-3m, not its usual form) and O₂ molecules."}]}}